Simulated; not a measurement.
{"formula": "Ba2TiO4", "space_group": "P2_1/c", "property": "formation and cohesive energy", "units": {"formation energy": "eV per atom", "cohesive energy": "eV per atom"}, "notes": ["A measured enthalpy of formation is usually for about 298 K, and from the elements in their standard states. It includes zero-point motion and the heat that the compound and its elements take up from 0 K, which a calculated formation energy leaves out.", "The measured volume is a single paper's, mostly at room temperature, and other papers' can differ from it by 1 or 2%.", "The starting structure is a measured one from the Crystallography Open Database, with 28 atoms in the primitive cell.", "A method without structure_from relaxed the crystal itself. Its time sums all of its runs on this crystal, with any search of magnetic orders. A method with structure_from starts from that ground state, whose runs its time leaves out, and so does one with relaxed_again_from, which then relaxes the crystal by its own method. Runs on elements and free atoms, which many crystals share, are mostly left out too. Machines differ, so like runs' times can differ severalfold. K-points are counted before symmetry."], "measured": [{"quantity": "enthalpy of formation", "value": -3.321, "conditions": "taken here to be of the form with space group P2_1/c", "source": "quoted from Dean, Lange's Handbook of Chemistry, 1979"}, {"quantity": "cohesive energy", "value": 6.04, "conditions": "as an enthalpy, which we made from the first enthalpy of formation above and the elements' measured enthalpies of atomisation at 298 K", "source": "for the elements, McBride et al., NASA Glenn Coefficients for Calculating Thermodynamic Properties of Individual Species, 2002; Cox et al., CODATA Key Values for Thermodynamics, 1989", "remark": "Vibrations, and the free atoms' spin–orbit coupling, usually put such a value below the cohesive energy that is calculated without them, most of all with light or with heavy elements."}], "calculated": {"learned potentials": [{"method": "MACE-MPA-0 (a learned potential that was trained on PBE), at its own relaxed structure and not DFT's", "program": "UPET 0.3.1; MACE 0.3.16; ASE 3.30", "values": {"formation energy": -2.952}, "minus_measured": {"formation energy": 0.369}, "vCPU_hours": 0.82, "longest_run": "The learned potentials MACE-MPA-0, PET-MAD, PET-OMat and PET-OMATPES, relaxation in each (84 atoms): 85 s on 4 vCPUs (AMD EPYC)", "time_is_shared_with": ["PET-MAD", "PET-OMATPES", "PET-OMat"]}, {"method": "PET-MAD (a learned potential that was trained on r²SCAN), at its own relaxed structure and not DFT's", "program": "UPET 0.3.1; MACE 0.3.16; ASE 3.30", "values": {"formation energy": -3.306}, "minus_measured": {"formation energy": 0.015}, "vCPU_hours": 0.82, "longest_run": "The learned potentials MACE-MPA-0, PET-MAD, PET-OMat and PET-OMATPES, relaxation in each (84 atoms): 85 s on 4 vCPUs (AMD EPYC)", "time_is_shared_with": ["PET-OMATPES", "PET-OMat", "MACE-MPA-0"]}, {"method": "PET-OMat (a learned potential that was trained on PBE), at its own relaxed structure and not DFT's", "program": "UPET 0.3.1; MACE 0.3.16; ASE 3.30", "values": {"formation energy": -2.999}, "minus_measured": {"formation energy": 0.322}, "vCPU_hours": 0.82, "longest_run": "The learned potentials MACE-MPA-0, PET-MAD, PET-OMat and PET-OMATPES, relaxation in each (84 atoms): 85 s on 4 vCPUs (AMD EPYC)", "time_is_shared_with": ["PET-MAD", "PET-OMATPES", "MACE-MPA-0"]}, {"method": "PET-OMATPES (a learned potential that was trained on r²SCAN), at its own relaxed structure and not DFT's", "program": "UPET 0.3.1; MACE 0.3.16; ASE 3.30", "values": {"formation energy": -3.3}, "minus_measured": {"formation energy": 0.021}, "vCPU_hours": 0.82, "longest_run": "The learned potentials MACE-MPA-0, PET-MAD, PET-OMat and PET-OMATPES, relaxation in each (84 atoms): 85 s on 4 vCPUs (AMD EPYC)", "time_is_shared_with": ["PET-MAD", "PET-OMat", "MACE-MPA-0"]}], "the local density approximation": [{"method": "LDA", "program": "our DFT code", "notes": ["Its PAW files were made for PBE, and in tests two programs' LDA formation energies typically differed by 0.01 eV per atom, and by 0.02 in oxides."], "values": {"formation energy": -3.331}, "minus_measured": {"formation energy": -0.01}, "volume_above_measured_percent": -5.2, "vCPU_hours": 0.18, "longest_run": "Our DFT code, LDA single point (28 atoms, 24 k-points, spin-polarised): 17 s on 4 vCPUs (AMD EPYC)"}], "GGAs": [{"method": "BLYP", "program": "our DFT code", "values": {"formation energy": -3.187}, "minus_measured": {"formation energy": 0.134}, "volume_above_measured_percent": 7.7, "vCPU_hours": 0.16, "longest_run": "Our DFT code, BLYP single point (28 atoms, 24 k-points, spin-polarised): 17 s on 4 vCPUs (AMD EPYC)"}, {"method": "PBE", "program": "VASP 6.6.1", "values": {"formation energy": -3.034}, "minus_measured": {"formation energy": 0.287}, "volume_above_measured_percent": 3.3}, {"method": "PBE", "program": "our DFT code", "values": {"formation energy": -3.03}, "minus_measured": {"formation energy": 0.291}, "volume_above_measured_percent": 3.3, "vCPU_hours": 0.21, "longest_run": "Our DFT code, PBE single point (28 atoms, 24 k-points, spin-polarised): 17 s on 4 vCPUs (AMD EPYC)"}, {"method": "PBEsol", "program": "our DFT code", "values": {"formation energy": -3.09}, "minus_measured": {"formation energy": 0.231}, "volume_above_measured_percent": -1.7, "vCPU_hours": 0.24, "longest_run": "Our DFT code, PBEsol single point (28 atoms, 24 k-points, spin-polarised): 18 s on 4 vCPUs (AMD EPYC)"}, {"method": "PBEsol", "program": "VASP 6.6.1", "values": {"formation energy": -3.099}, "minus_measured": {"formation energy": 0.222}, "volume_above_measured_percent": -1.6}, {"method": "revPBE", "program": "our DFT code", "values": {"formation energy": -2.897}, "minus_measured": {"formation energy": 0.424}, "volume_above_measured_percent": 6.7, "vCPU_hours": 0.3, "longest_run": "Our DFT code, revPBE relaxation (28 atoms, 24 k-points, 7 steps): 37 s on 16 vCPUs (AMD EPYC)"}, {"method": "RPBE", "program": "our DFT code", "values": {"formation energy": -2.888}, "minus_measured": {"formation energy": 0.433}, "volume_above_measured_percent": 8.0, "vCPU_hours": 0.24, "longest_run": "Our DFT code, RPBE single point with band energies (28 atoms, 24 k-points, bands at 75 k-points): 19 s on 16 vCPUs (Intel Xeon)"}], "GGAs with dispersion forces": [{"method": "BEEF-vdW", "program": "VASP 6.6.1", "values": {"formation energy": -3.107}, "minus_measured": {"formation energy": 0.214}, "volume_above_measured_percent": 4.8}, {"method": "optB86b-vdW", "program": "VASP 6.6.1", "values": {"formation energy": -3.23}, "minus_measured": {"formation energy": 0.091}, "volume_above_measured_percent": -0.3}, {"method": "optB88-vdW", "program": "VASP 6.6.1", "values": {"formation energy": -3.322}, "minus_measured": {"formation energy": -0.001}, "volume_above_measured_percent": 0.9}, {"method": "PBE+D3", "program": "our DFT code", "values": {"formation energy": -3.09}, "minus_measured": {"formation energy": 0.231}, "volume_above_measured_percent": 0.3, "vCPU_hours": 0.2, "longest_run": "Our DFT code, PBE+D3 single point (28 atoms, 24 k-points, spin-polarised): 18 s on 4 vCPUs (AMD EPYC)"}, {"method": "rev-vdW-DF2", "program": "VASP 6.6.1", "values": {"formation energy": -3.215}, "minus_measured": {"formation energy": 0.106}, "volume_above_measured_percent": 0.2}, {"method": "revPBE+D3", "program": "our DFT code", "values": {"formation energy": -3.005}, "minus_measured": {"formation energy": 0.316}, "volume_above_measured_percent": 0.9, "vCPU_hours": 0.25, "longest_run": "Our DFT code, revPBE+D3 single point with band energies (28 atoms, 24 k-points, bands at 74 k-points): 19 s on 16 vCPUs (Intel Xeon)"}, {"method": "rVV10", "program": "VASP 6.6.1", "values": {"formation energy": -3.243}, "minus_measured": {"formation energy": 0.078}, "volume_above_measured_percent": 2.5}, {"method": "vdW-DF-cx", "program": "VASP 6.6.1", "values": {"formation energy": -3.17}, "minus_measured": {"formation energy": 0.151}, "volume_above_measured_percent": -1.4}, {"method": "vdW-DF2", "program": "VASP 6.6.1", "values": {"formation energy": -3.396}, "minus_measured": {"formation energy": -0.075}, "volume_above_measured_percent": 8.0}, {"method": "vdW-DF3-opt2", "program": "VASP 6.6.1", "values": {"formation energy": -3.245}, "minus_measured": {"formation energy": 0.076}, "volume_above_measured_percent": -0.4}, {"method": "BEEF-vdW, with its ensemble's spread", "program": "VASP 6.6.1", "relaxed_again_from": "r²SCAN", "uncertainty_of_the_calculation": {"formation energy": 0.28}, "values": {"formation energy": -3.107}, "minus_measured": {"formation energy": 0.214}}], "meta-GGAs": [{"method": "LAK", "program": "VASP 6.6.1", "notes": ["Its formation energy is from bcc Ba (space group Im-3m), ω-Ti (space group P6/mmm, ferrimagnetic in LAK, unlike the real metal; LAK puts this form 16 meV per atom lower than hcp Ti) and O₂ molecules."], "values": {"formation energy": -3.307}, "minus_measured": {"formation energy": 0.014}, "volume_above_measured_percent": 3.9}, {"method": "MS2", "program": "VASP 6.6.1", "values": {"formation energy": -3.127}, "minus_measured": {"formation energy": 0.194}, "volume_above_measured_percent": 0.4}, {"method": "revTPSS", "program": "VASP 6.6.1", "notes": ["In our tests this functional took one or more elements, which it isn't run on, to energies that seem too low by over 0.1 eV per atom. A compound could do the same."], "values": {"formation energy": -3.049}, "minus_measured": {"formation energy": 0.272}, "volume_above_measured_percent": 0.7}, {"method": "r²SCAN", "program": "our DFT code", "notes": ["Its formation energy is from bcc Ba (space group Im-3m), ω-Ti (space group P6/mmm, lower in r²SCAN than its usual form) and O₂ molecules."], "values": {"formation energy": -3.286, "cohesive energy": 6.16}, "minus_measured": {"formation energy": 0.035, "cohesive energy": 0.12}, "volume_above_measured_percent": 0.9, "vCPU_hours": 0.38, "longest_run": "Our DFT code, r²SCAN single point with band energies (28 atoms, 24 k-points, bands at 74 k-points): 21 s on 16 vCPUs (AMD EPYC)"}, {"method": "r²SCAN", "program": "VASP 6.6.1", "notes": ["Its formation energy is from bcc Ba (space group Im-3m), ω-Ti (space group P6/mmm, lower in r²SCAN than its usual form) and O₂ molecules."], "values": {"formation energy": -3.298, "cohesive energy": 6.15}, "minus_measured": {"formation energy": 0.023, "cohesive energy": 0.11}, "volume_above_measured_percent": 0.9}, {"method": "r²SCAN", "program": "ABINIT 10.8.3", "notes": ["Its formation energy is from bcc Ba (space group Im-3m), ω-Ti (space group P6/mmm, lower in r²SCAN than its usual form) and O₂ molecules.", "With this program's PAW files, the formation energies of some oxides, nitrides and fluorides lay 0.04 to 0.07 eV per atom from another program's in tests."], "values": {"formation energy": -3.245}, "minus_measured": {"formation energy": 0.076}, "volume_above_measured_percent": 2.2}, {"method": "r²SCAN+D3", "program": "our DFT code", "values": {"formation energy": -3.319}, "minus_measured": {"formation energy": 0.002}, "volume_above_measured_percent": -0.5, "vCPU_hours": 0.29, "longest_run": "Our DFT code, r²SCAN+D3 relaxation (28 atoms, 24 k-points, 5 steps): 15 s on 16 vCPUs (AMD EPYC)"}, {"method": "r²SCAN+D4", "program": "our DFT code", "values": {"formation energy": -3.329}, "minus_measured": {"formation energy": -0.008}, "volume_above_measured_percent": 0.1, "vCPU_hours": 0.26, "longest_run": "Our DFT code, r²SCAN+D4 single point with band energies (28 atoms, 24 k-points, bands at 74 k-points): 15 s on 16 vCPUs (AMD EPYC)"}, {"method": "r²SCAN+rVV10", "program": "our DFT code", "values": {"formation energy": -3.339, "cohesive energy": 6.31}, "minus_measured": {"formation energy": -0.018, "cohesive energy": 0.27}, "volume_above_measured_percent": -0.8, "vCPU_hours": 0.47, "longest_run": "Our DFT code, r²SCAN+rVV10 single point (28 atoms, 24 k-points, spin-polarised): 42 s on 16 vCPUs (Intel Xeon)", "notes_on_the_results": {"notes": ["Its formation energy is from bcc Ba (space group Im-3m), ω-Ti (space group P6/mmm, lower in r²SCAN+rVV10 than its usual form) and O₂ molecules."]}}, {"method": "SCAN", "program": "VASP 6.6.1", "notes": ["Its formation energy is from bcc Ba (space group Im-3m), ω-Ti (space group P6/mmm, ferrimagnetic in SCAN, unlike the real metal; SCAN puts this form 27 meV per atom lower than hcp Ti) and O₂ molecules."], "values": {"formation energy": -3.323}, "minus_measured": {"formation energy": -0.002}, "volume_above_measured_percent": 0.3}], "hybrid functionals": [{"method": "B3LYP", "program": "our DFT code", "values": {}, "minus_measured": {}, "volume_above_measured_percent": 4.8, "vCPU_hours": 0.74, "longest_run": "Our DFT code, B3LYP relaxation (28 atoms, 8 k-points, 5 steps): 44 s on 16 vCPUs (AMD EPYC)"}, {"method": "HSE06", "program": "our DFT code", "values": {"formation energy": -3.123}, "minus_measured": {"formation energy": 0.198}, "volume_above_measured_percent": 1.1, "vCPU_hours": 0.71, "longest_run": "Our DFT code, HSE06 relaxation (28 atoms, 8 k-points, 5 steps): 49 s on 16 vCPUs (AMD EPYC)", "notes_on_the_results": {"notes": ["Its formation energy is from bcc Ba (space group Im-3m), ω-Ti (space group P6/mmm, ferrimagnetic in the lowest state that our search found in HSE06, unlike the real metal; HSE06 puts this form 38 meV per atom lower than hcp Ti) and O₂ molecules."]}}, {"method": "HSE06", "program": "VASP 6.6.1", "values": {"formation energy": -3.129}, "minus_measured": {"formation energy": 0.192}, "volume_above_measured_percent": 1.1, "notes_on_the_results": {"notes": ["Its formation energy is from bcc Ba (space group Im-3m), ω-Ti (space group P6/mmm, antiferromagnetic in the lowest state that our search found in HSE06, unlike the real metal; HSE06 puts this form 54 meV per atom lower than hcp Ti) and O₂ molecules."]}}, {"method": "HSE06+D3", "program": "our DFT code", "values": {"formation energy": -3.209}, "minus_measured": {"formation energy": 0.112}, "volume_above_measured_percent": -3.0, "vCPU_hours": 1.0, "longest_run": "Our DFT code, HSE06 single point with band energies (28 atoms, 12 k-points, bands at 2 k-points): 67 s on 16 vCPUs (Intel Xeon)", "notes_on_the_results": {"notes": ["Its formation energy is from bcc Ba (space group Im-3m), ω-Ti (space group P6/mmm, ferrimagnetic in the lowest state that our search found in HSE06+D3, unlike the real metal; HSE06+D3 puts this form 37 meV per atom lower than hcp Ti) and O₂ molecules."]}}, {"method": "HSEsol", "program": "our DFT code", "values": {"formation energy": -3.195}, "minus_measured": {"formation energy": 0.126}, "volume_above_measured_percent": -2.3, "vCPU_hours": 2.6, "longest_run": "Our DFT code, HSEsol relaxation (28 atoms, 8 k-points, 6 steps): 6.1 min on 16 vCPUs (Intel Xeon)", "notes_on_the_results": {"notes": ["Its formation energy is from bcc Ba (space group Im-3m), ω-Ti (space group P6/mmm, ferrimagnetic in the lowest state that our search found in HSEsol, unlike the real metal; HSEsol puts this form 27 meV per atom lower than hcp Ti) and O₂ molecules."]}}, {"method": "PBE0", "program": "our DFT code", "values": {}, "minus_measured": {}, "volume_above_measured_percent": 1.0, "vCPU_hours": 1.1, "longest_run": "Our DFT code, PBE0 single point with band energies (28 atoms, 12 k-points, bands at 2 k-points): 1.8 min on 16 vCPUs (AMD EPYC)"}, {"method": "r²SCAN0", "program": "our DFT code", "values": {}, "minus_measured": {}, "volume_above_measured_percent": -0.2, "vCPU_hours": 1.1, "longest_run": "Our DFT code, r²SCAN0 single point with band energies (28 atoms, 12 k-points, bands at 2 k-points): 1.7 min on 16 vCPUs (AMD EPYC)"}, {"method": "r²SCANh", "program": "our DFT code", "values": {}, "minus_measured": {}, "volume_above_measured_percent": 0.5, "vCPU_hours": 0.65, "longest_run": "Our DFT code, r²SCANh relaxation (28 atoms, 8 k-points, 5 steps): 33 s on 16 vCPUs (AMD EPYC)"}], "quantum Monte Carlo and coupled clusters": [{"method": "diffusion Monte Carlo", "program": "QMCPACK 4.4.0; Quantum ESPRESSO 7.5", "structure_from": "r²SCAN", "uncertainty_of_the_calculation": {"cohesive energy": 0.09}, "notes": ["In our tests, compounds of Ti were bound too weakly, by up to 0.8 eV for each such atom, so the cohesive energy of Ba₂TiO₄ may be up to 0.11 eV per atom too low, beyond its error."], "values": {"cohesive energy": 5.97}, "minus_measured": {"cohesive energy": -0.07}}]}, "without_a_value": [{"methods": ["AM05 in VASP"], "why": "It ran, and gave no value of this that we count. Its report says: Elemental O couldn't be calculated in AM05, so there is no formation energy."}, {"methods": ["r²SCAN-L in VASP"], "why": "Our set-up doesn't run it."}, {"methods": ["OFR2 in VASP"], "why": "Our set-up doesn't run it."}, {"methods": ["AFQMC on cohesion, on r²SCAN in our DFT code"], "why": "Our set-up doesn't run it: Its cell has over 96 electrons to be walked, which is too many for the memory that a run is given here, in the larger basis that a cohesive energy needs."}, {"methods": ["the RPA on formation and cohesion, on r²SCAN in our DFT code"], "why": "Our set-up doesn't run it: For the cell of this crystal, with 28 atoms in 498 Å³, one of the RPA's runs could outlast the 20 hours on 32 vCPUs that a run is given here. The time also goes by a cell's electrons and its symmetry."}]}